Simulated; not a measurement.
{"formula": "BaO", "space_group": "Fm-3m", "property": "formation and cohesive energy", "units": {"formation energy": "eV per atom", "cohesive energy": "eV per atom"}, "notes": ["A measured enthalpy of formation is usually for about 298 K, and from the elements in their standard states. It includes zero-point motion and the heat that the compound and its elements take up from 0 K, which a calculated formation energy leaves out.", "A measured cohesive energy includes spin–orbit coupling, which usually lowers it, and which matters only with heavier elements. Zero-point motion, which a calculated one leaves out, lowers it too, unless that has been taken out.", "The starting structure is a measured one from the Crystallography Open Database, with 2 atoms in the primitive cell.", "A method without structure_from relaxed the crystal itself. Its time sums all of its runs on this crystal, with any search of magnetic orders. A method with structure_from starts from that ground state, whose runs its time leaves out, and so does one with relaxed_again_from, which then relaxes the crystal by its own method. Runs on elements and free atoms, which many crystals share, are mostly left out too. Machines differ, so like runs' times can differ severalfold. K-points are counted before symmetry."], "measured": [{"quantity": "enthalpy of formation", "value": -2.841, "conditions": "at room temperature, taken here to be of the form with space group Fm-3m", "source": "quoted by Friedrich et al., arXiv:1811.08952, 2018"}, {"quantity": "cohesive energy", "value": 5.04, "conditions": "with the zero-point motion left in, extrapolated to 0 K, from enthalpies of formation and atomisation", "source": "assessed by Santana et al., arXiv:1608.06321, 2016"}], "calculated": {"learned potentials": [{"method": "MACE-MPA-0 (a learned potential that was trained on PBE), at its own relaxed structure and not DFT's", "program": "UPET 0.3.1; MACE 0.3.16; ASE 3.30", "values": {"formation energy": -2.417}, "minus_measured": {"formation energy": 0.424}, "vCPU_hours": 0.28, "longest_run": "The learned potentials MACE-MPA-0, PET-MAD, PET-OMat and PET-OMATPES, relaxation in each (8 atoms): 48 s on 4 vCPUs (AMD EPYC)", "time_is_shared_with": ["PET-MAD", "PET-OMATPES", "PET-OMat"]}, {"method": "PET-MAD (a learned potential that was trained on r²SCAN), at its own relaxed structure and not DFT's", "program": "UPET 0.3.1; MACE 0.3.16; ASE 3.30", "values": {"formation energy": -2.791}, "minus_measured": {"formation energy": 0.05}, "vCPU_hours": 0.28, "longest_run": "The learned potentials MACE-MPA-0, PET-MAD, PET-OMat and PET-OMATPES, relaxation in each (8 atoms): 48 s on 4 vCPUs (AMD EPYC)", "time_is_shared_with": ["PET-OMATPES", "PET-OMat", "MACE-MPA-0"]}, {"method": "PET-OMat (a learned potential that was trained on PBE), at its own relaxed structure and not DFT's", "program": "UPET 0.3.1; MACE 0.3.16; ASE 3.30", "values": {"formation energy": -2.474}, "minus_measured": {"formation energy": 0.367}, "vCPU_hours": 0.28, "longest_run": "The learned potentials MACE-MPA-0, PET-MAD, PET-OMat and PET-OMATPES, relaxation in each (8 atoms): 48 s on 4 vCPUs (AMD EPYC)", "time_is_shared_with": ["PET-MAD", "PET-OMATPES", "MACE-MPA-0"]}, {"method": "PET-OMATPES (a learned potential that was trained on r²SCAN), at its own relaxed structure and not DFT's", "program": "UPET 0.3.1; MACE 0.3.16; ASE 3.30", "values": {"formation energy": -2.825}, "minus_measured": {"formation energy": 0.016}, "vCPU_hours": 0.28, "longest_run": "The learned potentials MACE-MPA-0, PET-MAD, PET-OMat and PET-OMATPES, relaxation in each (8 atoms): 48 s on 4 vCPUs (AMD EPYC)", "time_is_shared_with": ["PET-MAD", "PET-OMat", "MACE-MPA-0"]}], "the local density approximation": [{"method": "LDA", "program": "our DFT code", "notes": ["Its PAW files were made for PBE, and in tests two programs' LDA formation energies typically differed by 0.01 eV per atom, and by 0.02 in oxides."], "values": {"formation energy": -2.833}, "minus_measured": {"formation energy": 0.008}, "vCPU_hours": 0.018, "longest_run": "Our DFT code, LDA relaxation (2 atoms, 6×6×6 k-mesh, 5 steps): 2 s on 4 vCPUs (Intel Xeon)"}], "GGAs": [{"method": "BLYP", "program": "our DFT code", "values": {"formation energy": -2.659}, "minus_measured": {"formation energy": 0.182}, "vCPU_hours": 0.026, "longest_run": "Our DFT code, BLYP single point (2 atoms, 6×6×6 k-mesh, spin-polarised): 8 s on 4 vCPUs (Intel Xeon)"}, {"method": "PBE", "program": "VASP 6.6.1", "values": {"formation energy": -2.521}, "minus_measured": {"formation energy": 0.32}}, {"method": "PBE", "program": "our DFT code", "values": {"formation energy": -2.518}, "minus_measured": {"formation energy": 0.323}, "vCPU_hours": 0.018, "longest_run": "Our DFT code, PBE relaxation (2 atoms, 6×6×6 k-mesh, 5 steps): 2 s on 4 vCPUs (Intel Xeon)"}, {"method": "PBEsol", "program": "our DFT code", "values": {"formation energy": -2.597}, "minus_measured": {"formation energy": 0.244}, "vCPU_hours": 0.018, "longest_run": "Our DFT code, PBEsol relaxation (2 atoms, 6×6×6 k-mesh, 5 steps): 2 s on 4 vCPUs (Intel Xeon)"}, {"method": "PBEsol", "program": "VASP 6.6.1", "values": {"formation energy": -2.604}, "minus_measured": {"formation energy": 0.237}}, {"method": "revPBE", "program": "our DFT code", "values": {"formation energy": -2.378}, "minus_measured": {"formation energy": 0.463}, "vCPU_hours": 0.018, "longest_run": "Our DFT code, revPBE relaxation (2 atoms, 6×6×6 k-mesh, 5 steps): 2 s on 4 vCPUs (Intel Xeon)"}, {"method": "RPBE", "program": "our DFT code", "values": {"formation energy": -2.362}, "minus_measured": {"formation energy": 0.479}, "vCPU_hours": 0.022, "longest_run": "Our DFT code, RPBE single point with band energies (2 atoms, 6×6×6 k-mesh, bands at 17 k-points): 5 s on 4 vCPUs (Intel Xeon)"}], "GGAs with dispersion forces": [{"method": "BEEF-vdW", "program": "VASP 6.6.1", "values": {"formation energy": -2.63}, "minus_measured": {"formation energy": 0.211}}, {"method": "optB86b-vdW", "program": "VASP 6.6.1", "values": {"formation energy": -2.752}, "minus_measured": {"formation energy": 0.089}}, {"method": "optB88-vdW", "program": "VASP 6.6.1", "values": {"formation energy": -2.84}, "minus_measured": {"formation energy": 0.001}}, {"method": "PBE+D3", "program": "our DFT code", "values": {"formation energy": -2.639}, "minus_measured": {"formation energy": 0.202}, "vCPU_hours": 0.019, "longest_run": "Our DFT code, PBE+D3 relaxation (2 atoms, 6×6×6 k-mesh, 4 steps): 2 s on 4 vCPUs (Intel Xeon)"}, {"method": "rev-vdW-DF2", "program": "VASP 6.6.1", "values": {"formation energy": -2.732}, "minus_measured": {"formation energy": 0.109}}, {"method": "revPBE+D3", "program": "our DFT code", "values": {"formation energy": -2.598}, "minus_measured": {"formation energy": 0.243}, "vCPU_hours": 0.024, "longest_run": "Our DFT code, revPBE+D3 single point (2 atoms, 6×6×6 k-mesh, spin-polarised): 7 s on 4 vCPUs (Intel Xeon)"}, {"method": "rVV10", "program": "VASP 6.6.1", "values": {"formation energy": -2.767}, "minus_measured": {"formation energy": 0.074}}, {"method": "vdW-DF-cx", "program": "VASP 6.6.1", "values": {"formation energy": -2.7}, "minus_measured": {"formation energy": 0.141}}, {"method": "vdW-DF2", "program": "VASP 6.6.1", "values": {"formation energy": -2.901}, "minus_measured": {"formation energy": -0.06}}, {"method": "vdW-DF3-opt2", "program": "VASP 6.6.1", "values": {"formation energy": -2.762}, "minus_measured": {"formation energy": 0.079}}, {"method": "BEEF-vdW, with its ensemble's spread", "program": "VASP 6.6.1", "relaxed_again_from": "r²SCAN", "uncertainty_of_the_calculation": {"formation energy": 0.32}, "values": {"formation energy": -2.63}, "minus_measured": {"formation energy": 0.211}}], "meta-GGAs": [{"method": "LAK", "program": "VASP 6.6.1", "values": {"formation energy": -2.748}, "minus_measured": {"formation energy": 0.093}}, {"method": "MS2", "program": "VASP 6.6.1", "values": {"formation energy": -2.599}, "minus_measured": {"formation energy": 0.242}}, {"method": "revTPSS", "program": "VASP 6.6.1", "notes": ["In our tests this functional took one or more elements, which it isn't run on, to energies that seem too low by over 0.1 eV per atom. A compound could do the same."], "values": {"formation energy": -2.566}, "minus_measured": {"formation energy": 0.275}}, {"method": "r²SCAN", "program": "our DFT code", "values": {"formation energy": -2.76, "cohesive energy": 5.2}, "minus_measured": {"formation energy": 0.081, "cohesive energy": 0.16}, "vCPU_hours": 0.024, "longest_run": "Our DFT code, r²SCAN single point (2 atoms, 6×6×6 k-mesh, spin-polarised): 4 s on 4 vCPUs (AMD EPYC)"}, {"method": "r²SCAN", "program": "VASP 6.6.1", "values": {"formation energy": -2.766, "cohesive energy": 5.19}, "minus_measured": {"formation energy": 0.075, "cohesive energy": 0.15}}, {"method": "r²SCAN", "program": "ABINIT 10.8.3", "notes": ["With this program's PAW files, the formation energies of some oxides, nitrides and fluorides lay 0.04 to 0.07 eV per atom from another program's in tests."], "values": {"formation energy": -2.694}, "minus_measured": {"formation energy": 0.147}}, {"method": "r²SCAN+D3", "program": "our DFT code", "values": {"formation energy": -2.821}, "minus_measured": {"formation energy": 0.02}, "vCPU_hours": 0.032, "longest_run": "Our DFT code, r²SCAN+D3 single point (2 atoms, 6×6×6 k-mesh, spin-polarised): 13 s on 4 vCPUs (Intel Xeon)"}, {"method": "r²SCAN+D4", "program": "our DFT code", "values": {"formation energy": -2.804}, "minus_measured": {"formation energy": 0.037}, "vCPU_hours": 0.031, "longest_run": "Our DFT code, r²SCAN+D4 single point (2 atoms, 6×6×6 k-mesh, spin-polarised): 13 s on 4 vCPUs (Intel Xeon)"}, {"method": "r²SCAN+rVV10", "program": "our DFT code", "values": {"formation energy": -2.831, "cohesive energy": 5.37}, "minus_measured": {"formation energy": 0.01, "cohesive energy": 0.33}, "vCPU_hours": 0.046, "longest_run": "Our DFT code, r²SCAN+rVV10 single point (2 atoms, 6×6×6 k-mesh, spin-polarised): 20 s on 4 vCPUs (Intel Xeon)"}, {"method": "SCAN", "program": "VASP 6.6.1", "values": {"formation energy": -2.788}, "minus_measured": {"formation energy": 0.053}}], "hybrid functionals": [{"method": "B3LYP", "program": "our DFT code", "values": {"formation energy": -2.753}, "minus_measured": {"formation energy": 0.088}, "vCPU_hours": 0.099, "longest_run": "Our DFT code, B3LYP relaxation (2 atoms, 5×5×5 k-mesh, 5 steps): 10 s on 16 vCPUs (Intel Xeon)"}, {"method": "HSE06", "program": "our DFT code", "values": {"formation energy": -2.556}, "minus_measured": {"formation energy": 0.285}, "vCPU_hours": 0.082, "longest_run": "Our DFT code, HSE06 relaxation (2 atoms, 5×5×5 k-mesh, 4 steps): 8 s on 16 vCPUs (Intel Xeon)"}, {"method": "HSE06", "program": "VASP 6.6.1", "values": {"formation energy": -2.56}, "minus_measured": {"formation energy": 0.281}}, {"method": "HSE06+D3", "program": "our DFT code", "values": {"formation energy": -2.748}, "minus_measured": {"formation energy": 0.093}, "vCPU_hours": 0.13, "longest_run": "Our DFT code, r²SCAN+rVV10 single point (2 atoms, 6×6×6 k-mesh, spin-polarised): 20 s on 4 vCPUs (Intel Xeon)"}, {"method": "HSEsol", "program": "our DFT code", "values": {"formation energy": -2.644}, "minus_measured": {"formation energy": 0.197}, "vCPU_hours": 0.088, "longest_run": "Our DFT code, HSEsol relaxation (2 atoms, 5×5×5 k-mesh, 5 steps): 11 s on 16 vCPUs (Intel Xeon)"}, {"method": "PBE0", "program": "our DFT code", "values": {"formation energy": -2.592}, "minus_measured": {"formation energy": 0.249}, "vCPU_hours": 0.1, "longest_run": "Our DFT code, PBE0 relaxation (2 atoms, 5×5×5 k-mesh, 4 steps): 9 s on 16 vCPUs (Intel Xeon)"}, {"method": "r²SCAN0", "program": "our DFT code", "values": {"formation energy": -2.753}, "minus_measured": {"formation energy": 0.088}, "vCPU_hours": 0.088, "longest_run": "Our DFT code, r²SCAN0 relaxation (2 atoms, 5×5×5 k-mesh, 4 steps): 10 s on 16 vCPUs (Intel Xeon)"}, {"method": "r²SCANh", "program": "our DFT code", "values": {"formation energy": -2.757}, "minus_measured": {"formation energy": 0.084}, "vCPU_hours": 0.074, "longest_run": "Our DFT code, r²SCANh relaxation (2 atoms, 5×5×5 k-mesh, 4 steps): 8 s on 16 vCPUs (Intel Xeon)"}], "the RPA": [{"method": "RPA", "program": "VASP 6.6.1", "structure_from": "r²SCAN", "uncertainty_of_the_calculation": {"formation energy": 0.03, "cohesive energy": 0.05}, "notes": ["The RPA's orbitals, r²SCAN's and not PBEsol's, were chosen here partly because they matched measured energies and volumes slightly better, in tests that may have included this crystal."], "values": {"formation energy": -2.81, "cohesive energy": 4.93}, "minus_measured": {"formation energy": 0.03, "cohesive energy": -0.11}}], "quantum Monte Carlo and coupled clusters": [{"method": "AFQMC", "program": "Our DFT code; VASP 6.6.1", "structure_from": "r²SCAN", "uncertainty_of_the_calculation": {"cohesive energy": 0.06}, "notes": ["Our DFT code calculated the energy by auxiliary-field quantum Monte Carlo (AFQMC) for the structure that r²SCAN relaxed, in a supercell of 8 atoms at one k-point, with a basis made from PBEsol's orbitals. VASP carried it to the infinite crystal by the random-phase approximation (RPA) on Hartree–Fock orbitals."], "values": {"cohesive energy": 5.12}, "minus_measured": {"cohesive energy": 0.08}}, {"method": "diffusion Monte Carlo", "program": "QMCPACK 4.4.0; Quantum ESPRESSO 7.5", "structure_from": "r²SCAN", "uncertainty_of_the_calculation": {"cohesive energy": 0.08}, "values": {"cohesive energy": 5.04}, "minus_measured": {"cohesive energy": 0.0}}]}, "without_a_value": [{"methods": ["AM05 in VASP"], "why": "It ran, and gave no value of this that we count. Its report says: Elemental O couldn't be calculated in AM05, so there is no formation energy."}, {"methods": ["r²SCAN-L in VASP"], "why": "Our set-up doesn't run it."}, {"methods": ["OFR2 in VASP"], "why": "Our set-up doesn't run it."}]}